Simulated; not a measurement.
{"formula": "La2Zr2O7", "space_group": "Fd-3m", "property": "cell", "units": {"volume": "Å³ per atom", "a": "Å"}, "notes": ["The measured volume is a single paper's, mostly at room temperature, and other papers' can differ from it by 1 or 2%.", "A calculated cell leaves out zero-point and thermal expansion, unless its method names them.", "The starting structure is a measured one from the Crystallography Open Database, with 22 atoms in the primitive cell.", "A method without structure_from relaxed the crystal itself. Its time sums all of its runs on this crystal, with any search of magnetic orders. A method with structure_from starts from that ground state, whose runs its time leaves out, and so does one with relaxed_again_from, which then relaxes the crystal by its own method. Runs on elements and free atoms, which many crystals share, are mostly left out too. Machines differ, so like runs' times can differ severalfold. K-points are counted before symmetry."], "measured": [{"quantity": "volume", "value": 14.26, "conditions": "at an unlisted temperature", "source": "Deiseroth and Müller-Buschbaum, Zeitschrift für anorganische und allgemeine Chemie, 1970; COD 2002248"}, {"quantity": "a", "value": 10.786, "conditions": "at an unlisted temperature", "source": "Deiseroth and Müller-Buschbaum, Zeitschrift für anorganische und allgemeine Chemie, 1970; COD 2002248"}], "calculated": {"the local density approximation": [{"method": "LDA", "program": "our DFT code", "values": {"volume": 13.74, "a": 10.654}, "minus_measured": {"volume": -0.52, "a": -0.132}, "volume_above_measured_percent": -3.6, "vCPU_hours": 0.034, "longest_run": "Our DFT code, LDA single point with band energies (22 atoms, 3×3×3 k-mesh, bands at 20 k-points): 8 s on 4 vCPUs (AMD EPYC)"}], "GGAs": [{"method": "BLYP", "program": "our DFT code", "values": {"volume": 15.01, "a": 10.973}, "minus_measured": {"volume": 0.75, "a": 0.187}, "volume_above_measured_percent": 5.3, "vCPU_hours": 0.037, "longest_run": "Our DFT code, BLYP single point with band energies (22 atoms, 3×3×3 k-mesh, bands at 20 k-points): 8 s on 4 vCPUs (AMD EPYC)"}, {"method": "PBE", "program": "our DFT code", "values": {"volume": 14.55, "a": 10.858}, "minus_measured": {"volume": 0.29, "a": 0.072}, "volume_above_measured_percent": 2.0, "vCPU_hours": 0.038, "longest_run": "Our DFT code, PBE single point with band energies (22 atoms, 3×3×3 k-mesh, bands at 20 k-points): 8 s on 4 vCPUs (AMD EPYC)"}, {"method": "PBEsol", "program": "our DFT code", "values": {"volume": 14.07, "a": 10.737}, "minus_measured": {"volume": -0.19, "a": -0.049}, "volume_above_measured_percent": -1.3, "vCPU_hours": 0.04, "longest_run": "Our DFT code, PBEsol single point with band energies (22 atoms, 3×3×3 k-mesh, bands at 20 k-points): 9 s on 4 vCPUs (AMD EPYC)"}, {"method": "revPBE", "program": "our DFT code", "values": {"volume": 14.79, "a": 10.918}, "minus_measured": {"volume": 0.53, "a": 0.132}, "volume_above_measured_percent": 3.7, "vCPU_hours": 0.044, "longest_run": "Our DFT code, revPBE single point (22 atoms, 5×5×5 k-mesh): 12 s on 4 vCPUs (AMD EPYC)"}, {"method": "RPBE", "program": "our DFT code", "values": {"volume": 14.88, "a": 10.941}, "minus_measured": {"volume": 0.62, "a": 0.155}, "volume_above_measured_percent": 4.4, "vCPU_hours": 0.04, "longest_run": "Our DFT code, RPBE single point with band energies (22 atoms, 3×3×3 k-mesh, bands at 20 k-points): 9 s on 4 vCPUs (AMD EPYC)"}, {"method": "PBEsol, at 300 K with vibrations, on the crystal relaxed again in that", "program": "Our DFT code; the learned potential PET-MAD; the learned potential PET-OMat", "relaxed_again_from": "r²SCAN", "calculation": "quasi-harmonic phonons", "notes": ["Learned potentials only chose its wavevectors and screened its stability."], "values": {"volume": 14.24}, "details": {"volume": "and 14.07 without them"}, "minus_measured": {"volume": -0.02}, "vCPU_hours": 1.1, "longest_run": "Our DFT code, PBEsol single point (44 atoms, 18 k-points): 38 s on 16 vCPUs (Intel Xeon)"}], "GGAs with dispersion forces": [{"method": "BEEF-vdW", "program": "VASP 6.6.1", "values": {"volume": 14.7, "a": 10.896}, "minus_measured": {"volume": 0.44, "a": 0.11}, "volume_above_measured_percent": 3.1}, {"method": "optB86b-vdW", "program": "VASP 6.6.1", "values": {"volume": 14.3, "a": 10.797}, "minus_measured": {"volume": 0.04, "a": 0.011}, "volume_above_measured_percent": 0.3}, {"method": "optB88-vdW", "program": "VASP 6.6.1", "values": {"volume": 14.45, "a": 10.833}, "minus_measured": {"volume": 0.19, "a": 0.047}, "volume_above_measured_percent": 1.3}, {"method": "PBE+D3", "program": "our DFT code", "values": {"volume": 14.29, "a": 10.794}, "minus_measured": {"volume": 0.03, "a": 0.008}, "volume_above_measured_percent": 0.2, "vCPU_hours": 0.039, "longest_run": "Our DFT code, PBE+D3 single point (22 atoms, 5×5×5 k-mesh): 8 s on 4 vCPUs (AMD EPYC)"}, {"method": "rev-vdW-DF2", "program": "VASP 6.6.1", "values": {"volume": 14.34, "a": 10.806}, "minus_measured": {"volume": 0.08, "a": 0.02}, "volume_above_measured_percent": 0.6}, {"method": "revPBE+D3", "program": "our DFT code", "values": {"volume": 14.3, "a": 10.797}, "minus_measured": {"volume": 0.04, "a": 0.011}, "volume_above_measured_percent": 0.3, "vCPU_hours": 0.041, "longest_run": "Our DFT code, revPBE+D3 single point (22 atoms, 3×3×3 k-mesh, spin-polarised): 8 s on 4 vCPUs (AMD EPYC)"}, {"method": "rVV10", "program": "VASP 6.6.1", "values": {"volume": 14.74, "a": 10.905}, "minus_measured": {"volume": 0.48, "a": 0.119}, "volume_above_measured_percent": 3.4}, {"method": "vdW-DF-cx", "program": "VASP 6.6.1", "values": {"volume": 14.16, "a": 10.762}, "minus_measured": {"volume": -0.1, "a": -0.024}, "volume_above_measured_percent": -0.7}, {"method": "vdW-DF2", "program": "VASP 6.6.1", "values": {"volume": 15.28, "a": 11.038}, "minus_measured": {"volume": 1.02, "a": 0.252}, "volume_above_measured_percent": 7.2}, {"method": "vdW-DF3-opt2", "program": "VASP 6.6.1", "values": {"volume": 14.28, "a": 10.792}, "minus_measured": {"volume": 0.02, "a": 0.006}, "volume_above_measured_percent": 0.2}], "meta-GGAs": [{"method": "LAK", "program": "VASP 6.6.1", "values": {"volume": 14.75, "a": 10.909}, "minus_measured": {"volume": 0.49, "a": 0.123}, "volume_above_measured_percent": 3.5}, {"method": "MS2", "program": "VASP 6.6.1", "values": {"volume": 14.22, "a": 10.777}, "minus_measured": {"volume": -0.04, "a": -0.009}, "volume_above_measured_percent": -0.2}, {"method": "revTPSS", "program": "VASP 6.6.1", "values": {"volume": 14.36, "a": 10.812}, "minus_measured": {"volume": 0.1, "a": 0.026}, "volume_above_measured_percent": 0.7}, {"method": "r²SCAN", "program": "our DFT code", "values": {"volume": 14.37, "a": 10.814}, "minus_measured": {"volume": 0.11, "a": 0.028}, "volume_above_measured_percent": 0.8, "vCPU_hours": 0.053, "longest_run": "Our DFT code, r²SCAN single point with band energies (22 atoms, 3×3×3 k-mesh, bands at 20 k-points): 16 s on 4 vCPUs (Intel Xeon)"}, {"method": "r²SCAN", "program": "VASP 6.6.1", "values": {"volume": 14.37, "a": 10.813}, "minus_measured": {"volume": 0.11, "a": 0.027}, "volume_above_measured_percent": 0.7}, {"method": "r²SCAN+D3", "program": "our DFT code", "values": {"volume": 14.26, "a": 10.786}, "minus_measured": {"volume": 0.0, "a": 0.0}, "volume_above_measured_percent": 0.0, "vCPU_hours": 0.05, "longest_run": "Our DFT code, r²SCAN+D3 single point (22 atoms, 5×5×5 k-mesh): 13 s on 4 vCPUs (AMD EPYC)"}, {"method": "r²SCAN+D4", "program": "our DFT code", "values": {"volume": 14.28, "a": 10.792}, "minus_measured": {"volume": 0.02, "a": 0.006}, "volume_above_measured_percent": 0.2, "vCPU_hours": 0.059, "longest_run": "Our DFT code, r²SCAN+D4 single point with band energies (22 atoms, 3×3×3 k-mesh, bands at 20 k-points): 16 s on 4 vCPUs (AMD EPYC)"}, {"method": "r²SCAN+rVV10", "program": "our DFT code", "values": {"volume": 14.26, "a": 10.786}, "minus_measured": {"volume": 0.0, "a": 0.0}, "volume_above_measured_percent": 0.0, "vCPU_hours": 0.056, "longest_run": "Our DFT code, r²SCAN+rVV10 relaxation (22 atoms, 3×3×3 k-mesh, 5 steps): 15 s on 4 vCPUs (Intel Xeon Platinum 8488C)"}, {"method": "SCAN", "program": "VASP 6.6.1", "values": {"volume": 14.31, "a": 10.798}, "minus_measured": {"volume": 0.05, "a": 0.012}, "volume_above_measured_percent": 0.3}, {"method": "r²SCAN, at 300 K with vibrations", "program": "Our DFT code; the learned potential PET-MAD; the learned potential PET-OMat", "structure_from": "r²SCAN", "calculation": "quasi-harmonic phonons", "notes": ["Learned potentials only chose its wavevectors and screened its stability."], "values": {"volume": 14.54}, "details": {"volume": "and 14.37 without them"}, "minus_measured": {"volume": 0.28}, "vCPU_hours": 1.3, "longest_run": "Our DFT code, r²SCAN single point (44 atoms, 18 k-points): 23 s on 16 vCPUs (AMD EPYC)"}], "hybrid functionals": [{"method": "B3LYP", "program": "our DFT code", "values": {"volume": 14.66, "a": 10.887}, "minus_measured": {"volume": 0.4, "a": 0.101}, "volume_above_measured_percent": 2.8, "vCPU_hours": 0.2, "longest_run": "Our DFT code, B3LYP relaxation (22 atoms, 2×2×2 k-mesh, 5 steps): 18 s on 16 vCPUs (AMD EPYC)"}, {"method": "HSE06", "program": "our DFT code", "values": {"volume": 14.25, "a": 10.783}, "minus_measured": {"volume": -0.01, "a": -0.003}, "volume_above_measured_percent": -0.1, "vCPU_hours": 0.2, "longest_run": "Our DFT code, HSE06 relaxation (22 atoms, 2×2×2 k-mesh, 4 steps): 21 s on 16 vCPUs (Intel Xeon)"}, {"method": "HSE06+D3", "program": "our DFT code", "values": {"volume": 13.93, "a": 10.701}, "minus_measured": {"volume": -0.33, "a": -0.085}, "volume_above_measured_percent": -2.3, "vCPU_hours": 0.29, "longest_run": "Our DFT code, HSE06+D3 relaxation (22 atoms, 2×2×2 k-mesh, 5 steps): 25 s on 16 vCPUs (Intel Xeon)"}, {"method": "HSEsol", "program": "our DFT code", "values": {"volume": 13.94, "a": 10.706}, "minus_measured": {"volume": -0.32, "a": -0.08}, "volume_above_measured_percent": -2.2, "vCPU_hours": 0.9, "longest_run": "Our DFT code, HSEsol relaxation (22 atoms, 2×2×2 k-mesh, 5 steps): 2.8 min on 16 vCPUs (AMD EPYC)"}, {"method": "PBE0", "program": "our DFT code", "values": {"volume": 14.25, "a": 10.784}, "minus_measured": {"volume": -0.01, "a": -0.002}, "volume_above_measured_percent": 0.0, "vCPU_hours": 0.22, "longest_run": "Our DFT code, PBE0 relaxation (22 atoms, 2×2×2 k-mesh, 4 steps): 22 s on 16 vCPUs (AMD EPYC)"}, {"method": "r²SCAN0", "program": "our DFT code", "values": {"volume": 14.2, "a": 10.77}, "minus_measured": {"volume": -0.06, "a": -0.016}, "volume_above_measured_percent": -0.4, "vCPU_hours": 0.24, "longest_run": "Our DFT code, r²SCAN0 relaxation (22 atoms, 2×2×2 k-mesh, 4 steps): 29 s on 16 vCPUs (AMD EPYC)"}, {"method": "r²SCANh", "program": "our DFT code", "values": {"volume": 14.3, "a": 10.796}, "minus_measured": {"volume": 0.04, "a": 0.01}, "volume_above_measured_percent": 0.3, "vCPU_hours": 0.2, "longest_run": "Our DFT code, r²SCANh relaxation (22 atoms, 2×2×2 k-mesh, 4 steps): 18 s on 16 vCPUs (AMD EPYC)"}]}, "without_a_value": [{"methods": ["OFR2 in VASP"], "why": "Our set-up doesn't run it."}, {"methods": ["AM05 in VASP"], "why": "It gave no result. The electrons did not reach self-consistency."}, {"methods": ["AFQMC on the volume, on r²SCAN in our DFT code"], "why": "Our set-up doesn't run it: AFQMC isn't set up for La, for want of an atomic dataset with which its Hartree–Fock and RPA parts are known to be sound."}]}